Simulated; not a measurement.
{"formula": "KClO4", "space_group": "Pnma", "property": "formation and cohesive energy", "units": {"formation energy": "eV per atom", "cohesive energy": "eV per atom"}, "notes": ["A measured enthalpy of formation is usually for about 298 K, and from the elements in their standard states. It includes zero-point motion and the heat that the compound and its elements take up from 0 K, which a calculated formation energy leaves out.", "The measured volume is a single paper's, mostly at room temperature, and other papers' can differ from it by 1 or 2%.", "The starting structure is a measured one from the Crystallography Open Database, with 24 atoms in the primitive cell.", "A method without structure_from relaxed the crystal itself. Its time sums all of its runs on this crystal, with any search of magnetic orders. A method with structure_from starts from that ground state, whose runs its time leaves out, and so does one with relaxed_again_from, which then relaxes the crystal by its own method. Runs on elements and free atoms, which many crystals share, are mostly left out too. Machines differ, so like runs' times can differ severalfold. K-points are counted before symmetry."], "measured": [{"quantity": "enthalpy of formation", "value": -0.746, "conditions": "at 298 K, by bomb calorimetry of its decomposition, taken here to be of the form with space group Pnma", "source": "Johnson and Gilliland, Journal of Research of the National Bureau of Standards Section A: Physics and Chemistry, 1961"}, {"quantity": "cohesive energy", "value": 2.83, "conditions": "as an enthalpy, which we made from the first enthalpy of formation above and the elements' measured enthalpies of atomisation at 298 K", "source": "for the elements, Cox et al., CODATA Key Values for Thermodynamics, 1989", "remark": "Vibrations, and the free atoms' spin–orbit coupling, usually put such a value below the cohesive energy that is calculated without them, most of all with light or with heavy elements."}], "calculated": {"the local density approximation": [{"method": "LDA", "program": "dft", "notes": ["Its PAW files were made for PBE, and in tests two programs' LDA formation energies typically differed by 0.01 eV per atom, and by 0.02 in oxides."], "values": {"formation energy": -1.013}, "minus_measured": {"formation energy": -0.267}, "volume_above_measured_percent": -8.7, "vCPU_hours": 0.17, "longest_run": "LDA single point (24 atoms, 36 k-points, spin-polarised): 76 s on 4 vCPUs (Intel Xeon)"}], "GGAs": [{"method": "BLYP", "program": "dft", "values": {"formation energy": -0.501}, "minus_measured": {"formation energy": 0.245}, "volume_above_measured_percent": 15.7, "vCPU_hours": 0.2, "longest_run": "BLYP single point (24 atoms, 24 k-points, spin-polarised): 75 s on 4 vCPUs (Intel Xeon)"}, {"method": "PBE", "program": "dft", "values": {"formation energy": -0.635}, "minus_measured": {"formation energy": 0.111}, "volume_above_measured_percent": 11.2, "vCPU_hours": 0.17, "longest_run": "PBE single point (24 atoms, 24 k-points, spin-polarised): 76 s on 4 vCPUs (Intel Xeon)"}, {"method": "PBEsol", "program": "dft", "values": {"formation energy": -0.763}, "minus_measured": {"formation energy": -0.017}, "volume_above_measured_percent": 2.7, "vCPU_hours": 0.16, "longest_run": "PBEsol single point (24 atoms, 24 k-points, spin-polarised): 77 s on 4 vCPUs (Intel Xeon)"}, {"method": "revPBE", "program": "dft", "values": {"formation energy": -0.5}, "minus_measured": {"formation energy": 0.246}, "volume_above_measured_percent": 24.8, "vCPU_hours": 0.24, "longest_run": "revPBE single point (24 atoms, 24 k-points, spin-polarised): 74 s on 4 vCPUs (Intel Xeon)"}, {"method": "RPBE", "program": "dft", "values": {"formation energy": -0.5}, "minus_measured": {"formation energy": 0.246}, "volume_above_measured_percent": 25.4, "vCPU_hours": 0.24, "longest_run": "RPBE single point (24 atoms, 24 k-points, spin-polarised): 77 s on 4 vCPUs (Intel Xeon)"}], "GGAs with dispersion forces": [{"method": "PBE+D3", "program": "dft", "values": {"formation energy": -0.727}, "minus_measured": {"formation energy": 0.019}, "volume_above_measured_percent": 3.8, "vCPU_hours": 0.087, "longest_run": "PBE+D3 single point (24 atoms, 120 k-points): 16 s on 4 vCPUs (AMD EPYC)"}, {"method": "revPBE+D3", "program": "dft", "values": {"formation energy": -0.667}, "minus_measured": {"formation energy": 0.079}, "volume_above_measured_percent": 7.5, "vCPU_hours": 0.19, "longest_run": "revPBE+D3 single point (24 atoms, 24 k-points, spin-polarised): 74 s on 4 vCPUs (Intel Xeon)"}], "meta-GGAs": [{"method": "r²SCAN", "program": "dft", "values": {"formation energy": -0.737, "cohesive energy": 2.99}, "minus_measured": {"formation energy": 0.009, "cohesive energy": 0.16}, "volume_above_measured_percent": 0.9, "vCPU_hours": 0.15, "longest_run": "r²SCAN single point with band energies (24 atoms, 24 k-points, bands at 53 k-points): 46 s on 4 vCPUs (Intel Xeon)"}, {"method": "r²SCAN+D3", "program": "dft", "values": {"formation energy": -0.786}, "minus_measured": {"formation energy": -0.04}, "volume_above_measured_percent": -1.9, "vCPU_hours": 0.12, "longest_run": "r²SCAN+D3 single point (24 atoms, 24 k-points, spin-polarised): 13 s on 4 vCPUs (AMD EPYC)"}, {"method": "r²SCAN+D4", "program": "dft", "values": {"formation energy": -0.779}, "minus_measured": {"formation energy": -0.033}, "volume_above_measured_percent": -1.3, "vCPU_hours": 0.17, "longest_run": "r²SCAN+D4 single point (24 atoms, 24 k-points, spin-polarised): 13 s on 4 vCPUs (AMD EPYC)"}, {"method": "r²SCAN+rVV10", "program": "dft", "values": {"formation energy": -0.803, "cohesive energy": 3.07}, "minus_measured": {"formation energy": -0.057, "cohesive energy": 0.24}, "volume_above_measured_percent": -3.3, "vCPU_hours": 0.23, "longest_run": "r²SCAN+rVV10 single point (24 atoms, 24 k-points, spin-polarised): 81 s on 4 vCPUs (Intel Xeon)"}], "hybrid functionals": [{"method": "B3LYP", "program": "dft", "values": {"formation energy": -0.555}, "minus_measured": {"formation energy": 0.191}, "volume_above_measured_percent": 9.7, "vCPU_hours": 0.6, "longest_run": "B3LYP relaxation (24 atoms, 12 k-points, 6 steps): 50 s on 16 vCPUs (Intel Xeon)"}, {"method": "HSE06", "program": "dft", "values": {"formation energy": -0.632}, "minus_measured": {"formation energy": 0.114}, "volume_above_measured_percent": 7.0, "vCPU_hours": 0.45, "longest_run": "HSE06 relaxation (24 atoms, 12 k-points, 6 steps): 32 s on 16 vCPUs (AMD EPYC)"}, {"method": "HSE06+D3", "program": "dft", "values": {"formation energy": -0.733}, "minus_measured": {"formation energy": 0.013}, "volume_above_measured_percent": -0.4, "vCPU_hours": 0.52, "longest_run": "r²SCAN+rVV10 single point (24 atoms, 24 k-points, spin-polarised): 81 s on 4 vCPUs (Intel Xeon)"}, {"method": "HSEsol", "program": "dft", "values": {"formation energy": -0.731}, "minus_measured": {"formation energy": 0.015}, "volume_above_measured_percent": 0.9, "vCPU_hours": 1.0, "longest_run": "HSEsol relaxation (24 atoms, 12 k-points, 7 steps): 2.4 min on 16 vCPUs (AMD EPYC)"}, {"method": "PBE0", "program": "dft", "values": {"formation energy": -0.635}, "minus_measured": {"formation energy": 0.111}, "volume_above_measured_percent": 6.9, "vCPU_hours": 0.87, "longest_run": "PBE0 relaxation (24 atoms, 12 k-points, 6 steps): 1.9 min on 16 vCPUs (Intel Xeon)"}, {"method": "r²SCAN0", "program": "dft", "values": {"formation energy": -0.705}, "minus_measured": {"formation energy": 0.041}, "volume_above_measured_percent": 0.1, "vCPU_hours": 0.4, "longest_run": "r²SCAN single point with band energies (24 atoms, 24 k-points, bands at 53 k-points): 39 s on 4 vCPUs (Intel Xeon Platinum 8375C)"}, {"method": "r²SCANh", "program": "dft", "values": {"formation energy": -0.723}, "minus_measured": {"formation energy": 0.023}, "volume_above_measured_percent": 0.5, "vCPU_hours": 0.52, "longest_run": "r²SCANh relaxation (24 atoms, 12 k-points, 6 steps): 41 s on 16 vCPUs (Intel Xeon)"}]}}